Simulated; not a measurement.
{"formula": "K2SiO3", "space_group": "P2_1/c", "property": "cell", "units": {"volume": "Å³ per atom", "a": "Å", "b": "Å", "c": "Å", "β": "degrees"}, "notes": ["The measured volume is a single paper's, mostly at room temperature, and other papers' can differ from it by 1 or 2%.", "A calculated cell leaves out zero-point and thermal expansion, unless its method names them.", "The starting structure is a measured one from the Crystallography Open Database, with 72 atoms in the primitive cell.", "The measured cell has been carried to the calculated one's setting, which needn't be its paper's.", "A method without structure_from relaxed the crystal itself. Its time sums all of its runs on this crystal, with any search of magnetic orders. A method with structure_from starts from that ground state, whose runs its time leaves out, and so does one with relaxed_again_from, which then relaxes the crystal by its own method. Runs on elements and free atoms, which many crystals share, are mostly left out too. Machines differ, so like runs' times can differ severalfold. K-points are counted before symmetry."], "caution": "Some of these results are doubtful; see the notes after them.", "measured": [{"quantity": "volume", "value": 16.8, "conditions": "at an unlisted temperature", "source": "Revue de Chimie Minerale 18, 593, 1981; COD 1530995"}, {"quantity": "a", "value": 6.27, "conditions": "at an unlisted temperature", "source": "Revue de Chimie Minerale 18, 593, 1981; COD 1530995"}, {"quantity": "b", "value": 12.808, "conditions": "at an unlisted temperature", "source": "Revue de Chimie Minerale 18, 593, 1981; COD 1530995"}, {"quantity": "c", "value": 15.788, "conditions": "at an unlisted temperature", "source": "Revue de Chimie Minerale 18, 593, 1981; COD 1530995"}, {"quantity": "β", "value": 107.47, "conditions": "at an unlisted temperature", "source": "Revue de Chimie Minerale 18, 593, 1981; COD 1530995"}], "calculated": {"learned potentials": [{"method": "MACE-MPA-0 (a learned potential that was trained on PBE), at its own relaxed structure and not DFT's", "program": "UPET 0.3.1; MACE 0.3.16; ASE 3.30", "calculation": "a look by learned potentials", "values": {"volume": 17.79}, "minus_measured": {"volume": 0.99}, "vCPU_hours": 0.98, "longest_run": "The learned potentials MACE-MPA-0, PET-MAD, PET-OMat and PET-OMATPES, relaxation in each (72 atoms): 2.4 min on 4 vCPUs (Intel Xeon)", "time_is_shared_with": ["PET-MAD", "PET-OMATPES", "PET-OMat"]}, {"method": "PET-MAD (a learned potential that was trained on r²SCAN), at its own relaxed structure and not DFT's", "program": "UPET 0.3.1; MACE 0.3.16; ASE 3.30", "calculation": "a look by learned potentials", "values": {"volume": 16.72}, "minus_measured": {"volume": -0.08}, "vCPU_hours": 0.98, "longest_run": "The learned potentials MACE-MPA-0, PET-MAD, PET-OMat and PET-OMATPES, relaxation in each (72 atoms): 2.4 min on 4 vCPUs (Intel Xeon)", "time_is_shared_with": ["PET-OMATPES", "PET-OMat", "MACE-MPA-0"]}, {"method": "PET-OMat (a learned potential that was trained on PBE), at its own relaxed structure and not DFT's", "program": "UPET 0.3.1; MACE 0.3.16; ASE 3.30", "calculation": "a look by learned potentials", "values": {"volume": 17.8}, "minus_measured": {"volume": 1.0}, "vCPU_hours": 0.98, "longest_run": "The learned potentials MACE-MPA-0, PET-MAD, PET-OMat and PET-OMATPES, relaxation in each (72 atoms): 2.4 min on 4 vCPUs (Intel Xeon)", "time_is_shared_with": ["PET-MAD", "PET-OMATPES", "MACE-MPA-0"]}, {"method": "PET-OMATPES (a learned potential that was trained on r²SCAN), at its own relaxed structure and not DFT's", "program": "UPET 0.3.1; MACE 0.3.16; ASE 3.30", "calculation": "a look by learned potentials", "values": {"volume": 16.68}, "minus_measured": {"volume": -0.12}, "vCPU_hours": 0.98, "longest_run": "The learned potentials MACE-MPA-0, PET-MAD, PET-OMat and PET-OMATPES, relaxation in each (72 atoms): 2.4 min on 4 vCPUs (Intel Xeon)", "time_is_shared_with": ["PET-MAD", "PET-OMat", "MACE-MPA-0"]}], "the local density approximation": [{"method": "LDA", "program": "our DFT code", "values": {"volume": 15.66, "a": 6.132, "b": 12.492, "c": 15.403, "β": 107.17}, "minus_measured": {"volume": -1.14, "a": -0.138, "b": -0.316, "c": -0.385, "β": -0.3}, "volume_above_measured_percent": -6.8, "vCPU_hours": 1.2, "longest_run": "Our DFT code, LDA single point with band energies (72 atoms, 8 k-points, bands at 37 k-points): 71 s on 16 vCPUs (Intel Xeon)"}], "GGAs": [{"method": "AM05", "program": "VASP 6.6.1", "caution": "Some of these results are doubtful; see the notes after them.", "values": {"volume": 17.37, "a": 6.267, "b": 13.283, "c": 15.818, "β": 108.2}, "minus_measured": {"volume": 0.57, "a": -0.003, "b": 0.475, "c": 0.03, "β": 0.73}, "volume_above_measured_percent": 3.4}, {"method": "BLYP", "program": "our DFT code", "caution": "Some of these results are doubtful; see the notes after them.", "values": {"volume": 18.36, "a": 6.367, "b": 13.591, "c": 16.132, "β": 108.71}, "minus_measured": {"volume": 1.56, "a": 0.097, "b": 0.783, "c": 0.344, "β": 1.24}, "volume_above_measured_percent": 9.3, "vCPU_hours": 1.1, "longest_run": "Our DFT code, BLYP single point with band energies (72 atoms, 8 k-points, bands at 28 k-points): 66 s on 16 vCPUs (AMD EPYC)"}, {"method": "PBE", "program": "VASP 6.6.1", "caution": "Some of these results are doubtful; see the notes after them.", "values": {"volume": 17.72, "a": 6.317, "b": 13.344, "c": 15.93, "β": 108.17}, "minus_measured": {"volume": 0.92, "a": 0.047, "b": 0.536, "c": 0.142, "β": 0.7}, "volume_above_measured_percent": 5.5}, {"method": "PBE", "program": "our DFT code", "caution": "Some of these results are doubtful; see the notes after them.", "values": {"volume": 17.76, "a": 6.321, "b": 13.362, "c": 15.942, "β": 108.23}, "minus_measured": {"volume": 0.96, "a": 0.051, "b": 0.554, "c": 0.154, "β": 0.76}, "volume_above_measured_percent": 5.8, "vCPU_hours": 1.5, "longest_run": "Our DFT code, PBE relaxation (72 atoms, 8 k-points, 9 steps): 2.3 min on 16 vCPUs (Intel Xeon)"}, {"method": "PBEsol", "program": "our DFT code", "values": {"volume": 16.63, "a": 6.244, "b": 12.792, "c": 15.686, "β": 107.13}, "minus_measured": {"volume": -0.17, "a": -0.026, "b": -0.016, "c": -0.102, "β": -0.34}, "volume_above_measured_percent": -1.0, "vCPU_hours": 1.7, "longest_run": "Our DFT code, PBEsol single point (72 atoms, 45 k-points): 4.0 min on 16 vCPUs (Intel Xeon)"}, {"method": "PBEsol", "program": "VASP 6.6.1", "values": {"volume": 16.62, "a": 6.244, "b": 12.793, "c": 15.675, "β": 107.12}, "minus_measured": {"volume": -0.18, "a": -0.026, "b": -0.015, "c": -0.113, "β": -0.35}, "volume_above_measured_percent": -1.0}, {"method": "revPBE", "program": "our DFT code", "caution": "Some of these results are doubtful; see the notes after them.", "values": {"volume": 18.71, "a": 6.412, "b": 13.667, "c": 16.209, "β": 108.45}, "minus_measured": {"volume": 1.91, "a": 0.142, "b": 0.859, "c": 0.421, "β": 0.98}, "volume_above_measured_percent": 11.4, "vCPU_hours": 1.4, "longest_run": "Our DFT code, revPBE relaxation (72 atoms, 8 k-points, 9 steps): 65 s on 16 vCPUs (Intel Xeon)"}, {"method": "RPBE", "program": "our DFT code", "caution": "Some of these results are doubtful; see the notes after them.", "values": {"volume": 18.9, "a": 6.435, "b": 13.703, "c": 16.269, "β": 108.41}, "minus_measured": {"volume": 2.1, "a": 0.165, "b": 0.895, "c": 0.481, "β": 0.94}, "volume_above_measured_percent": 12.5, "vCPU_hours": 1.1, "longest_run": "Our DFT code, RPBE single point (72 atoms, 45 k-points): 66 s on 16 vCPUs (AMD EPYC)"}], "GGAs with dispersion forces": [{"method": "BEEF-vdW", "program": "VASP 6.6.1", "values": {"volume": 17.7, "a": 6.371, "b": 13.088, "c": 16.02, "β": 107.49}, "minus_measured": {"volume": 0.9, "a": 0.101, "b": 0.28, "c": 0.232, "β": 0.02}, "volume_above_measured_percent": 5.3}, {"method": "optB86b-vdW", "program": "VASP 6.6.1", "values": {"volume": 16.64, "a": 6.264, "b": 12.746, "c": 15.732, "β": 107.46}, "minus_measured": {"volume": -0.16, "a": -0.006, "b": -0.062, "c": -0.056, "β": -0.01}, "volume_above_measured_percent": -0.9}, {"method": "optB88-vdW", "program": "VASP 6.6.1", "values": {"volume": 16.68, "a": 6.27, "b": 12.754, "c": 15.747, "β": 107.49}, "minus_measured": {"volume": -0.12, "a": 0.0, "b": -0.054, "c": -0.041, "β": 0.02}, "volume_above_measured_percent": -0.7}, {"method": "PBE+D3", "program": "our DFT code", "values": {"volume": 16.73, "a": 6.27, "b": 12.791, "c": 15.736, "β": 107.36}, "minus_measured": {"volume": -0.07, "a": 0.0, "b": -0.017, "c": -0.052, "β": -0.11}, "volume_above_measured_percent": -0.4, "vCPU_hours": 1.6, "longest_run": "Our DFT code, PBE+D3 single point with band energies (72 atoms, 8 k-points, bands at 37 k-points): 1.7 min on 16 vCPUs (Intel Xeon)"}, {"method": "rev-vdW-DF2", "program": "VASP 6.6.1", "values": {"volume": 16.72, "a": 6.271, "b": 12.773, "c": 15.749, "β": 107.39}, "minus_measured": {"volume": -0.08, "a": 0.001, "b": -0.035, "c": -0.039, "β": -0.08}, "volume_above_measured_percent": -0.5}, {"method": "revPBE+D3", "program": "our DFT code", "values": {"volume": 16.92, "a": 6.301, "b": 12.839, "c": 15.796, "β": 107.54}, "minus_measured": {"volume": 0.12, "a": 0.031, "b": 0.031, "c": 0.008, "β": 0.07}, "volume_above_measured_percent": 0.7, "vCPU_hours": 2.0, "longest_run": "Our DFT code, revPBE+D3 single point with band energies (72 atoms, 8 k-points, bands at 37 k-points): 4.6 min on 16 vCPUs (Intel Xeon)"}, {"method": "rVV10", "program": "VASP 6.6.1", "values": {"volume": 16.78, "a": 6.278, "b": 12.772, "c": 15.798, "β": 107.46}, "minus_measured": {"volume": -0.02, "a": 0.008, "b": -0.036, "c": 0.01, "β": -0.01}, "volume_above_measured_percent": -0.1}, {"method": "vdW-DF-cx", "program": "VASP 6.6.1", "values": {"volume": 16.73, "a": 6.27, "b": 12.791, "c": 15.736, "β": 107.41}, "minus_measured": {"volume": -0.07, "a": 0.0, "b": -0.017, "c": -0.052, "β": -0.06}, "volume_above_measured_percent": -0.4}, {"method": "vdW-DF2", "program": "VASP 6.6.1", "values": {"volume": 17.45, "a": 6.359, "b": 12.946, "c": 15.991, "β": 107.4}, "minus_measured": {"volume": 0.65, "a": 0.089, "b": 0.138, "c": 0.203, "β": -0.07}, "volume_above_measured_percent": 3.9}, {"method": "vdW-DF3-opt2", "program": "VASP 6.6.1", "values": {"volume": 16.55, "a": 6.251, "b": 12.725, "c": 15.693, "β": 107.38}, "minus_measured": {"volume": -0.25, "a": -0.019, "b": -0.083, "c": -0.095, "β": -0.09}, "volume_above_measured_percent": -1.5}], "meta-GGAs": [{"method": "LAK", "program": "VASP 6.6.1", "values": {"volume": 16.55, "a": 6.254, "b": 12.693, "c": 15.733, "β": 107.43}, "minus_measured": {"volume": -0.25, "a": -0.016, "b": -0.115, "c": -0.055, "β": -0.04}, "volume_above_measured_percent": -1.5}, {"method": "MS2", "program": "VASP 6.6.1", "values": {"volume": 16.74, "a": 6.263, "b": 12.819, "c": 15.724, "β": 107.3}, "minus_measured": {"volume": -0.06, "a": -0.007, "b": 0.011, "c": -0.064, "β": -0.17}, "volume_above_measured_percent": -0.3}, {"method": "revTPSS", "program": "VASP 6.6.1", "values": {"volume": 17.2, "a": 6.303, "b": 13.015, "c": 15.794, "β": 107.12}, "minus_measured": {"volume": 0.4, "a": 0.033, "b": 0.207, "c": 0.006, "β": -0.35}, "volume_above_measured_percent": 2.4}, {"method": "r²SCAN", "program": "our DFT code", "values": {"volume": 16.69, "a": 6.264, "b": 12.772, "c": 15.737, "β": 107.32}, "minus_measured": {"volume": -0.11, "a": -0.006, "b": -0.036, "c": -0.051, "β": -0.15}, "volume_above_measured_percent": -0.6, "vCPU_hours": 1.4, "longest_run": "Our DFT code, r²SCAN single point with band energies (72 atoms, 8 k-points, bands at 37 k-points): 86 s on 16 vCPUs (AMD EPYC)"}, {"method": "r²SCAN", "program": "VASP 6.6.1", "values": {"volume": 16.67, "a": 6.26, "b": 12.767, "c": 15.739, "β": 107.36}, "minus_measured": {"volume": -0.13, "a": -0.01, "b": -0.041, "c": -0.049, "β": -0.11}, "volume_above_measured_percent": -0.7}, {"method": "r²SCAN+D3", "program": "our DFT code", "values": {"volume": 16.35, "a": 6.232, "b": 12.652, "c": 15.654, "β": 107.46}, "minus_measured": {"volume": -0.45, "a": -0.038, "b": -0.156, "c": -0.134, "β": -0.01}, "volume_above_measured_percent": -2.6, "vCPU_hours": 1.5, "longest_run": "Our DFT code, r²SCAN+D3 single point with band energies (72 atoms, 8 k-points, bands at 37 k-points): 1.8 min on 16 vCPUs (Intel Xeon)"}, {"method": "r²SCAN+D4", "program": "our DFT code", "values": {"volume": 16.51, "a": 6.246, "b": 12.706, "c": 15.694, "β": 107.39}, "minus_measured": {"volume": -0.29, "a": -0.024, "b": -0.102, "c": -0.094, "β": -0.08}, "volume_above_measured_percent": -1.7, "vCPU_hours": 1.4, "longest_run": "Our DFT code, r²SCAN+D4 single point with band energies (72 atoms, 8 k-points, bands at 37 k-points): 95 s on 16 vCPUs (Intel Xeon)"}, {"method": "r²SCAN+rVV10", "program": "our DFT code", "values": {"volume": 16.36, "a": 6.233, "b": 12.652, "c": 15.663, "β": 107.47}, "minus_measured": {"volume": -0.44, "a": -0.037, "b": -0.156, "c": -0.125, "β": 0.0}, "volume_above_measured_percent": -2.6, "vCPU_hours": 1.1, "longest_run": "Our DFT code, r²SCAN+rVV10 single point with band energies (72 atoms, 8 k-points, bands at 20 k-points): 60 s on 16 vCPUs (AMD EPYC)"}, {"method": "SCAN", "program": "VASP 6.6.1", "values": {"volume": 16.49, "a": 6.238, "b": 12.709, "c": 15.679, "β": 107.25}, "minus_measured": {"volume": -0.31, "a": -0.032, "b": -0.099, "c": -0.109, "β": -0.22}, "volume_above_measured_percent": -1.8}], "hybrid functionals": [{"method": "B3LYP", "program": "our DFT code", "caution": "Some of these results are doubtful; see the notes after them.", "values": {"volume": 17.7, "a": 6.305, "b": 13.374, "c": 15.941, "β": 108.51}, "minus_measured": {"volume": 0.9, "a": 0.035, "b": 0.566, "c": 0.153, "β": 1.04}, "volume_above_measured_percent": 5.4, "vCPU_hours": 4.0, "longest_run": "Our DFT code, B3LYP relaxation (72 atoms, 4 k-points, 11 steps): 3.5 min on 32 vCPUs (Intel Xeon)"}, {"method": "HSE06", "program": "our DFT code", "caution": "Some of these results are doubtful; see the notes after them.", "values": {"volume": 17.26, "a": 6.27, "b": 13.203, "c": 15.79, "β": 108.09}, "minus_measured": {"volume": 0.46, "a": 0.0, "b": 0.395, "c": 0.002, "β": 0.62}, "volume_above_measured_percent": 2.7, "vCPU_hours": 4.3, "longest_run": "Our DFT code, HSE06 relaxation (72 atoms, 4 k-points, 8 steps): 4.0 min on 32 vCPUs (AMD EPYC)"}, {"method": "HSE06", "program": "VASP 6.6.1", "caution": "Some of these results are doubtful; see the notes after them.", "values": {"volume": 17.23, "a": 6.265, "b": 13.208, "c": 15.779, "β": 108.14}, "minus_measured": {"volume": 0.43, "a": -0.005, "b": 0.4, "c": -0.009, "β": 0.67}, "volume_above_measured_percent": 2.6}, {"method": "HSE06+D3", "program": "our DFT code", "values": {"volume": 16.07, "a": 6.199, "b": 12.583, "c": 15.549, "β": 107.48}, "minus_measured": {"volume": -0.73, "a": -0.071, "b": -0.225, "c": -0.239, "β": 0.01}, "volume_above_measured_percent": -4.3, "vCPU_hours": 2.8, "longest_run": "Our DFT code, HSE06+D3 relaxation (72 atoms, 4 k-points, 5 steps): 2.0 min on 32 vCPUs (AMD EPYC)"}, {"method": "HSEsol", "program": "our DFT code", "values": {"volume": 16.37, "a": 6.216, "b": 12.709, "c": 15.616, "β": 107.19}, "minus_measured": {"volume": -0.43, "a": -0.054, "b": -0.099, "c": -0.172, "β": -0.28}, "volume_above_measured_percent": -2.6, "vCPU_hours": 9.9, "longest_run": "Our DFT code, HSEsol relaxation (72 atoms, 4 k-points, 6 steps): 11 min on 32 vCPUs (AMD EPYC)"}, {"method": "PBE0", "program": "our DFT code", "caution": "Some of these results are doubtful; see the notes after them.", "values": {"volume": 17.24, "a": 6.267, "b": 13.196, "c": 15.787, "β": 108.09}, "minus_measured": {"volume": 0.44, "a": -0.003, "b": 0.388, "c": -0.001, "β": 0.62}, "volume_above_measured_percent": 2.6, "vCPU_hours": 4.3, "longest_run": "Our DFT code, PBE0 relaxation (72 atoms, 4 k-points, 8 steps): 4.1 min on 32 vCPUs (AMD EPYC)"}, {"method": "r²SCAN0", "program": "our DFT code", "values": {"volume": 16.49, "a": 6.24, "b": 12.725, "c": 15.66, "β": 107.28}, "minus_measured": {"volume": -0.31, "a": -0.03, "b": -0.083, "c": -0.128, "β": -0.19}, "volume_above_measured_percent": -1.8, "vCPU_hours": 3.5, "longest_run": "Our DFT code, r²SCAN single point with band energies (72 atoms, 8 k-points, bands at 37 k-points): 2.4 min on 16 vCPUs (AMD EPYC)"}, {"method": "r²SCANh", "program": "our DFT code", "values": {"volume": 16.61, "a": 6.255, "b": 12.749, "c": 15.705, "β": 107.29}, "minus_measured": {"volume": -0.19, "a": -0.015, "b": -0.059, "c": -0.083, "β": -0.18}, "volume_above_measured_percent": -1.1, "vCPU_hours": 3.7, "longest_run": "Our DFT code, r²SCAN single point with band energies (72 atoms, 8 k-points, bands at 37 k-points): 2.5 min on 16 vCPUs (AMD EPYC)"}]}, "without_a_value": [{"methods": ["r²SCAN in ABINIT"], "why": "It gave no result. Our own script stopped ABINIT's run of band energies, because its log had been silent for 30 minutes. But ABINIT logs only the first k-point of such a run, so it was probably still working. That is listed as an error, though the stop was ours."}, {"methods": ["r²SCAN-L in VASP"], "why": "Our set-up doesn't run it."}, {"methods": ["OFR2 in VASP"], "why": "Our set-up doesn't run it."}], "notes_on_the_results": {"notes_on_several_methods": [{"methods": ["AM05", "BLYP", "PBE", "revPBE", "RPBE", "B3LYP", "HSE06", "PBE0"], "note": "Its relaxation moved far from the starting structure, so its bonding may differ from the real crystal's."}]}}